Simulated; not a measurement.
{"formula": "Zn", "space_group": "P6_3/mmc", "property": "stiffness", "units": {"bulk modulus": "GPa", "isotropic shear modulus": "GPa", "isotropic Young's modulus": "GPa", "elastic constant C₁₁": "GPa", "elastic constant C₁₂": "GPa", "elastic constant C₁₃": "GPa", "elastic constant C₃₃": "GPa", "elastic constant C₄₄": "GPa", "elastic constant C₆₆": "GPa", "hardness": "GPa"}, "notes": ["Crystals usually soften as they warm, so a modulus that is measured at room temperature tends to lie below the true one at 0 K.", "A hardness depends on the load, and on the sample's defects and grain size.", "The starting structure is a measured one from the Crystallography Open Database, with 2 atoms in the primitive cell.", "A method without structure_from relaxed the crystal itself. Its time sums all of its runs on this crystal, with any search of magnetic orders. A method with structure_from starts from that ground state, whose runs its time leaves out, and so does one with relaxed_again_from, which then relaxes the crystal by its own method. Runs on elements and free atoms, which many crystals share, are mostly left out too. Machines differ, so like runs' times can differ severalfold. K-points are counted before symmetry."], "caution": "Some of these results are doubtful; see the notes after them.", "measured": [{"quantity": "bulk modulus", "value": 63, "conditions": "at room temperature, by x-ray diffraction under pressure, on a polycrystal", "source": "Errandonea et al., arXiv:1806.09412, 2018"}, {"quantity": "isotropic shear modulus", "value": 39.6, "conditions": "a Hill average, at room temperature, from the elastic constants, on a single crystal", "source": "assessed by Ledbetter, Journal of Physical and Chemical Reference Data, 1977"}, {"quantity": "isotropic Young's modulus", "value": 99.6, "conditions": "a Hill average, at room temperature, from the elastic constants, on a single crystal", "source": "assessed by Ledbetter, Journal of Physical and Chemical Reference Data, 1977"}, {"quantity": "isotropic Poisson's ratio", "value": 0.257, "conditions": "a Hill average, at room temperature, from the elastic constants, on a single crystal", "source": "assessed by Ledbetter, Journal of Physical and Chemical Reference Data, 1977"}, {"quantity": "elastic constant C₁₁", "value": 163.7, "conditions": "at room temperature, by ultrasonic pulses, on a single crystal", "source": "quoted by Ledbetter, Journal of Physical and Chemical Reference Data, 1977"}, {"quantity": "elastic constant C₁₂", "value": 36.4, "conditions": "at room temperature, on a single crystal", "source": "quoted by Yousefpour and Bhattacharya, arXiv:2612.09144, 2026"}, {"quantity": "elastic constant C₁₃", "value": 53, "conditions": "at room temperature, by ultrasonic pulses, on a single crystal", "source": "quoted by Ledbetter, Journal of Physical and Chemical Reference Data, 1977"}, {"quantity": "elastic constant C₃₃", "value": 63.5, "conditions": "at room temperature, by ultrasonic pulses, on a single crystal", "source": "quoted by Ledbetter, Journal of Physical and Chemical Reference Data, 1977"}, {"quantity": "elastic constant C₄₄", "value": 38.8, "conditions": "at room temperature, by ultrasonic pulses, on a single crystal", "source": "quoted by Ledbetter, Journal of Physical and Chemical Reference Data, 1977"}, {"quantity": "elastic constant C₆₆", "value": 63.6, "conditions": "at room temperature, by ultrasonic pulses, on a single crystal", "source": "quoted by Ledbetter, Journal of Physical and Chemical Reference Data, 1977"}, {"quantity": "slope of the bulk modulus with pressure", "value": 5.6, "conditions": "at room temperature, by x-ray diffraction under pressure, on a polycrystal", "source": "Errandonea et al., arXiv:1806.09412, 2018"}, {"quantity": "hardness", "value": 0.375, "conditions": "a Vickers hardness, under 0.98 N, by indentation, on a cast polycrystal", "source": "Li et al., Scientific Reports, 2015"}], "calculated": {"the local density approximation": [{"method": "LDA, Hill's mean", "program": "our DFT code", "structure_from": "LDA", "calculation": "small strains", "values": {"bulk modulus": 97.5}, "minus_measured": {"bulk modulus": 34.5}, "vCPU_hours": 0.14, "longest_run": "Our DFT code, LDA relaxation in a fixed cell for the elastic constants (2 atoms, 17,298 k-points, 3 steps): 21 s on 16 vCPUs (AMD EPYC)", "time_is_shared_with": ["LDA, Reuss's bound, as under hydrostatic pressure", "LDA"]}], "GGAs": [{"method": "AM05, Hill's mean", "program": "VASP 6.6.1", "structure_from": "AM05", "calculation": "small strains", "values": {"bulk modulus": 82.2}, "minus_measured": {"bulk modulus": 19.2}}, {"method": "BLYP, Hill's mean", "program": "our DFT code", "structure_from": "BLYP", "calculation": "small strains", "caution": "Some of these results are doubtful; see the notes after them.", "values": {"bulk modulus": 34.8}, "minus_measured": {"bulk modulus": -28.2}, "vCPU_hours": 0.14, "longest_run": "Our DFT code, BLYP relaxation in a fixed cell for the elastic constants (2 atoms, 13,454 k-points, 3 steps): 14 s on 16 vCPUs (AMD EPYC)", "time_is_shared_with": ["BLYP, Reuss's bound, as under hydrostatic pressure", "BLYP"]}, {"method": "PBE", "program": "our DFT code", "structure_from": "PBE", "calculation": "small strains", "values": {"isotropic shear modulus": 37.9, "isotropic Young's modulus": 95.4, "isotropic Poisson's ratio": 0.26, "elastic constant C₁₁": 168, "elastic constant C₁₂": 44.4, "elastic constant C₁₃": 48.5, "elastic constant C₃₃": 58.7, "elastic constant C₄₄": 33.6, "elastic constant C₆₆": 61.6}, "minus_measured": {"isotropic shear modulus": -1.7, "isotropic Young's modulus": -4.2, "isotropic Poisson's ratio": 0.003, "elastic constant C₁₁": 4, "elastic constant C₁₂": 8.0, "elastic constant C₁₃": -4.5, "elastic constant C₃₃": -4.8, "elastic constant C₄₄": -5.2, "elastic constant C₆₆": -2.0}, "vCPU_hours": 0.11, "longest_run": "Our DFT code, PBE relaxation in a fixed cell for the elastic constants (2 atoms, 15,376 k-points, 3 steps): 15 s on 16 vCPUs (AMD EPYC)", "time_is_shared_with": ["PBE, Hill's mean", "PBE, Reuss's bound, as under hydrostatic pressure"]}, {"method": "PBE, Hill's mean", "program": "our DFT code", "structure_from": "PBE", "calculation": "small strains", "values": {"bulk modulus": 66.2}, "minus_measured": {"bulk modulus": 3.2}, "vCPU_hours": 0.11, "longest_run": "Our DFT code, PBE relaxation in a fixed cell for the elastic constants (2 atoms, 15,376 k-points, 3 steps): 15 s on 16 vCPUs (AMD EPYC)", "time_is_shared_with": ["PBE, Reuss's bound, as under hydrostatic pressure", "PBE"]}, {"method": "PBE, Reuss's bound, as under hydrostatic pressure", "program": "our DFT code", "structure_from": "PBE", "calculation": "small strains", "values": {"bulk modulus": 57.2}, "minus_measured": {"bulk modulus": -5.8}, "vCPU_hours": 0.11, "longest_run": "Our DFT code, PBE relaxation in a fixed cell for the elastic constants (2 atoms, 15,376 k-points, 3 steps): 15 s on 16 vCPUs (AMD EPYC)", "time_is_shared_with": ["PBE, Hill's mean", "PBE"]}, {"method": "PBEsol", "program": "our DFT code", "structure_from": "PBEsol", "calculation": "small strains", "values": {"isotropic shear modulus": 45.5, "isotropic Young's modulus": 116, "isotropic Poisson's ratio": 0.274, "elastic constant C₁₁": 195, "elastic constant C₁₂": 54.1, "elastic constant C₁₃": 66.7, "elastic constant C₃₃": 79.6, "elastic constant C₄₄": 44.5, "elastic constant C₆₆": 70.7}, "minus_measured": {"isotropic shear modulus": 5.9, "isotropic Young's modulus": 16, "isotropic Poisson's ratio": 0.017, "elastic constant C₁₁": 31, "elastic constant C₁₂": 17.7, "elastic constant C₁₃": 13.7, "elastic constant C₃₃": 16.1, "elastic constant C₄₄": 5.7, "elastic constant C₆₆": 7.1}, "vCPU_hours": 0.13, "longest_run": "Our DFT code, PBEsol relaxation in a fixed cell for the elastic constants (2 atoms, 16,337 k-points, 3 steps): 13 s on 16 vCPUs (AMD EPYC)", "time_is_shared_with": ["PBEsol, Hill's mean", "PBEsol, Reuss's bound, as under hydrostatic pressure"]}, {"method": "PBEsol, Hill's mean", "program": "our DFT code", "structure_from": "PBEsol", "calculation": "small strains", "values": {"bulk modulus": 85.6}, "minus_measured": {"bulk modulus": 22.6}, "vCPU_hours": 0.13, "longest_run": "Our DFT code, PBEsol relaxation in a fixed cell for the elastic constants (2 atoms, 16,337 k-points, 3 steps): 13 s on 16 vCPUs (AMD EPYC)", "time_is_shared_with": ["PBEsol, Reuss's bound, as under hydrostatic pressure", "PBEsol"]}, {"method": "PBEsol, Reuss's bound, as under hydrostatic pressure", "program": "our DFT code", "structure_from": "PBEsol", "calculation": "small strains", "values": {"bulk modulus": 77.3}, "minus_measured": {"bulk modulus": 14.3}, "vCPU_hours": 0.13, "longest_run": "Our DFT code, PBEsol relaxation in a fixed cell for the elastic constants (2 atoms, 16,337 k-points, 3 steps): 13 s on 16 vCPUs (AMD EPYC)", "time_is_shared_with": ["PBEsol, Hill's mean", "PBEsol"]}, {"method": "revPBE, Hill's mean", "program": "our DFT code", "structure_from": "revPBE", "calculation": "small strains", "values": {"bulk modulus": 60.1}, "minus_measured": {"bulk modulus": -2.9}, "vCPU_hours": 0.21, "longest_run": "Our DFT code, revPBE relaxation in a fixed cell for the elastic constants (2 atoms, 14,400 k-points, 2 steps): 32 s on 16 vCPUs (Intel Xeon)", "time_is_shared_with": ["revPBE, Reuss's bound, as under hydrostatic pressure", "revPBE"]}, {"method": "RPBE", "program": "our DFT code", "structure_from": "RPBE", "calculation": "small strains", "values": {"isotropic shear modulus": 33.8, "isotropic Young's modulus": 84.1, "isotropic Poisson's ratio": 0.245, "elastic constant C₁₁": 151, "elastic constant C₁₂": 37.2, "elastic constant C₁₃": 38.1, "elastic constant C₃₃": 47.1, "elastic constant C₄₄": 28.1, "elastic constant C₆₆": 56.8}, "minus_measured": {"isotropic shear modulus": -5.8, "isotropic Young's modulus": -15.5, "isotropic Poisson's ratio": -0.012, "elastic constant C₁₁": -13, "elastic constant C₁₂": 0.8, "elastic constant C₁₃": -14.9, "elastic constant C₃₃": -16.4, "elastic constant C₄₄": -10.7, "elastic constant C₆₆": -6.8}, "vCPU_hours": 0.12, "longest_run": "Our DFT code, RPBE relaxation in a fixed cell for the elastic constants (2 atoms, 14,400 k-points, 2 steps): 15 s on 16 vCPUs (Intel Xeon)", "time_is_shared_with": ["RPBE, Hill's mean", "RPBE, Reuss's bound, as under hydrostatic pressure"]}, {"method": "RPBE, Hill's mean", "program": "our DFT code", "structure_from": "RPBE", "calculation": "small strains", "values": {"bulk modulus": 54.9}, "minus_measured": {"bulk modulus": -8.1}, "vCPU_hours": 0.12, "longest_run": "Our DFT code, RPBE relaxation in a fixed cell for the elastic constants (2 atoms, 14,400 k-points, 2 steps): 15 s on 16 vCPUs (Intel Xeon)", "time_is_shared_with": ["RPBE, Reuss's bound, as under hydrostatic pressure", "RPBE"]}, {"method": "RPBE, Reuss's bound, as under hydrostatic pressure", "program": "our DFT code", "structure_from": "RPBE", "calculation": "small strains", "values": {"bulk modulus": 45.9}, "minus_measured": {"bulk modulus": -17.1}, "vCPU_hours": 0.12, "longest_run": "Our DFT code, RPBE relaxation in a fixed cell for the elastic constants (2 atoms, 14,400 k-points, 2 steps): 15 s on 16 vCPUs (Intel Xeon)", "time_is_shared_with": ["RPBE, Hill's mean", "RPBE"]}], "GGAs with dispersion forces": [{"method": "optB86b-vdW", "program": "VASP 6.6.1", "structure_from": "optB86b-vdW", "calculation": "small strains", "values": {"isotropic shear modulus": 40.5, "isotropic Young's modulus": 102, "isotropic Poisson's ratio": 0.26, "elastic constant C₁₁": 189, "elastic constant C₁₂": 52.7, "elastic constant C₁₃": 49.1, "elastic constant C₃₃": 61.0, "elastic constant C₄₄": 32.0, "elastic constant C₆₆": 68.2}, "minus_measured": {"isotropic shear modulus": 0.9, "isotropic Young's modulus": 2, "isotropic Poisson's ratio": 0.003, "elastic constant C₁₁": 25, "elastic constant C₁₂": 16.3, "elastic constant C₁₃": -3.9, "elastic constant C₃₃": -2.5, "elastic constant C₄₄": -6.8, "elastic constant C₆₆": 4.6}}, {"method": "optB86b-vdW, Hill's mean", "program": "VASP 6.6.1", "structure_from": "optB86b-vdW", "calculation": "small strains", "values": {"bulk modulus": 70.8}, "minus_measured": {"bulk modulus": 7.8}}, {"method": "optB86b-vdW, Reuss's bound, as under hydrostatic pressure", "program": "VASP 6.6.1", "structure_from": "optB86b-vdW", "calculation": "small strains", "values": {"bulk modulus": 59.3}, "minus_measured": {"bulk modulus": -3.7}}, {"method": "optB88-vdW, Hill's mean", "program": "VASP 6.6.1", "structure_from": "optB88-vdW", "calculation": "small strains", "values": {"bulk modulus": 59.2}, "minus_measured": {"bulk modulus": -3.8}}, {"method": "PBE+D3", "program": "our DFT code", "structure_from": "PBE+D3", "calculation": "small strains", "values": {"isotropic shear modulus": 45.6, "isotropic Young's modulus": 116, "isotropic Poisson's ratio": 0.27, "elastic constant C₁₁": 190, "elastic constant C₁₂": 52.6, "elastic constant C₁₃": 63.3, "elastic constant C₃₃": 80.4, "elastic constant C₄₄": 44.2, "elastic constant C₆₆": 68.6}, "minus_measured": {"isotropic shear modulus": 6.0, "isotropic Young's modulus": 16, "isotropic Poisson's ratio": 0.013, "elastic constant C₁₁": 26, "elastic constant C₁₂": 16.2, "elastic constant C₁₃": 10.3, "elastic constant C₃₃": 16.9, "elastic constant C₄₄": 5.4, "elastic constant C₆₆": 5.0}, "vCPU_hours": 0.097, "longest_run": "Our DFT code, PBE+D3 relaxation in a fixed cell for the elastic constants (2 atoms, 16,337 k-points, 3 steps): 15 s on 16 vCPUs (AMD EPYC)", "time_is_shared_with": ["PBE+D3, Hill's mean", "PBE+D3, Reuss's bound, as under hydrostatic pressure"]}, {"method": "PBE+D3, Hill's mean", "program": "our DFT code", "structure_from": "PBE+D3", "calculation": "small strains", "values": {"bulk modulus": 83.7}, "minus_measured": {"bulk modulus": 20.7}, "vCPU_hours": 0.097, "longest_run": "Our DFT code, PBE+D3 relaxation in a fixed cell for the elastic constants (2 atoms, 16,337 k-points, 3 steps): 15 s on 16 vCPUs (AMD EPYC)", "time_is_shared_with": ["PBE+D3, Reuss's bound, as under hydrostatic pressure", "PBE+D3"]}, {"method": "PBE+D3, Reuss's bound, as under hydrostatic pressure", "program": "our DFT code", "structure_from": "PBE+D3", "calculation": "small strains", "values": {"bulk modulus": 76.5}, "minus_measured": {"bulk modulus": 13.5}, "vCPU_hours": 0.097, "longest_run": "Our DFT code, PBE+D3 relaxation in a fixed cell for the elastic constants (2 atoms, 16,337 k-points, 3 steps): 15 s on 16 vCPUs (AMD EPYC)", "time_is_shared_with": ["PBE+D3, Hill's mean", "PBE+D3"]}, {"method": "revPBE+D3", "program": "our DFT code", "structure_from": "revPBE+D3", "calculation": "small strains", "values": {"isotropic shear modulus": 51.1, "isotropic Young's modulus": 129, "isotropic Poisson's ratio": 0.262, "elastic constant C₁₁": 204, "elastic constant C₁₂": 53.6, "elastic constant C₁₃": 67.6, "elastic constant C₃₃": 89.2, "elastic constant C₄₄": 50.6, "elastic constant C₆₆": 75.4}, "minus_measured": {"isotropic shear modulus": 11.5, "isotropic Young's modulus": 29, "isotropic Poisson's ratio": 0.005, "elastic constant C₁₁": 40, "elastic constant C₁₂": 17.2, "elastic constant C₁₃": 14.6, "elastic constant C₃₃": 25.7, "elastic constant C₄₄": 11.8, "elastic constant C₆₆": 11.8}, "vCPU_hours": 0.15, "longest_run": "Our DFT code, revPBE+D3 relaxation in a fixed cell for the elastic constants (2 atoms, 17,298 k-points, 3 steps): 21 s on 16 vCPUs (AMD EPYC)", "time_is_shared_with": ["revPBE+D3, Hill's mean", "revPBE+D3, Reuss's bound, as under hydrostatic pressure"]}, {"method": "revPBE+D3, Hill's mean", "program": "our DFT code", "structure_from": "revPBE+D3", "calculation": "small strains", "values": {"bulk modulus": 90.4}, "minus_measured": {"bulk modulus": 27.4}, "vCPU_hours": 0.15, "longest_run": "Our DFT code, revPBE+D3 relaxation in a fixed cell for the elastic constants (2 atoms, 17,298 k-points, 3 steps): 21 s on 16 vCPUs (AMD EPYC)", "time_is_shared_with": ["revPBE+D3, Reuss's bound, as under hydrostatic pressure", "revPBE+D3"]}, {"method": "revPBE+D3, Reuss's bound, as under hydrostatic pressure", "program": "our DFT code", "structure_from": "revPBE+D3", "calculation": "small strains", "values": {"bulk modulus": 83.6}, "minus_measured": {"bulk modulus": 20.6}, "vCPU_hours": 0.15, "longest_run": "Our DFT code, revPBE+D3 relaxation in a fixed cell for the elastic constants (2 atoms, 17,298 k-points, 3 steps): 21 s on 16 vCPUs (AMD EPYC)", "time_is_shared_with": ["revPBE+D3, Hill's mean", "revPBE+D3"]}, {"method": "vdW-DF-cx", "program": "VASP 6.6.1", "structure_from": "vdW-DF-cx", "calculation": "small strains", "values": {"isotropic shear modulus": 44.4, "isotropic Young's modulus": 112, "isotropic Poisson's ratio": 0.26, "elastic constant C₁₁": 199, "elastic constant C₁₂": 53.5, "elastic constant C₁₃": 54.8, "elastic constant C₃₃": 70.0, "elastic constant C₄₄": 36.7, "elastic constant C₆₆": 72.6}, "minus_measured": {"isotropic shear modulus": 4.8, "isotropic Young's modulus": 12, "isotropic Poisson's ratio": 0.003, "elastic constant C₁₁": 35, "elastic constant C₁₂": 17.1, "elastic constant C₁₃": 1.8, "elastic constant C₃₃": 6.5, "elastic constant C₄₄": -2.1, "elastic constant C₆₆": 9.0}}, {"method": "vdW-DF-cx, Hill's mean", "program": "VASP 6.6.1", "structure_from": "vdW-DF-cx", "calculation": "small strains", "values": {"bulk modulus": 77.7}, "minus_measured": {"bulk modulus": 14.7}}, {"method": "vdW-DF-cx, Reuss's bound, as under hydrostatic pressure", "program": "VASP 6.6.1", "structure_from": "vdW-DF-cx", "calculation": "small strains", "values": {"bulk modulus": 67.3}, "minus_measured": {"bulk modulus": 4.3}}, {"method": "vdW-DF2", "program": "VASP 6.6.1", "structure_from": "vdW-DF2", "calculation": "small strains", "caution": "Some of these results are doubtful; see the notes after them.", "values": {"isotropic shear modulus": 13.5, "isotropic Young's modulus": 34.9, "isotropic Poisson's ratio": 0.286, "elastic constant C₁₁": 94.9, "elastic constant C₁₂": 32.0, "elastic constant C₁₃": 11.2, "elastic constant C₃₃": 20.3, "elastic constant C₄₄": 4.7, "elastic constant C₆₆": 31.4}, "minus_measured": {"isotropic shear modulus": -26.1, "isotropic Young's modulus": -64.7, "isotropic Poisson's ratio": 0.029, "elastic constant C₁₁": -68.8, "elastic constant C₁₂": -4.4, "elastic constant C₁₃": -41.8, "elastic constant C₃₃": -43.2, "elastic constant C₄₄": -34.1, "elastic constant C₆₆": -32.2}}, {"method": "vdW-DF2, Hill's mean", "program": "VASP 6.6.1", "structure_from": "vdW-DF2", "calculation": "small strains", "caution": "Some of these results are doubtful; see the notes after them.", "values": {"bulk modulus": 27.2}, "minus_measured": {"bulk modulus": -35.8}}, {"method": "vdW-DF2, Reuss's bound, as under hydrostatic pressure", "program": "VASP 6.6.1", "structure_from": "vdW-DF2", "calculation": "small strains", "caution": "Some of these results are doubtful; see the notes after them.", "values": {"bulk modulus": 19.0}, "minus_measured": {"bulk modulus": -44.0}}], "meta-GGAs": [{"method": "LAK, Hill's mean", "program": "VASP 6.6.1", "structure_from": "LAK", "calculation": "small strains", "values": {"bulk modulus": 76.8}, "minus_measured": {"bulk modulus": 13.8}}, {"method": "MS2, Hill's mean", "program": "VASP 6.6.1", "structure_from": "MS2", "calculation": "small strains", "values": {"bulk modulus": 87.1}, "minus_measured": {"bulk modulus": 24.1}}, {"method": "OFR2", "program": "VASP 6.6.1", "structure_from": "OFR2", "calculation": "small strains", "values": {"isotropic shear modulus": 42.7, "isotropic Young's modulus": 108, "isotropic Poisson's ratio": 0.271, "elastic constant C₁₁": 216, "elastic constant C₁₂": 60.6, "elastic constant C₁₃": 62.8, "elastic constant C₃₃": 61.6, "elastic constant C₄₄": 36.2, "elastic constant C₆₆": 77.9}, "minus_measured": {"isotropic shear modulus": 3.1, "isotropic Young's modulus": 8, "isotropic Poisson's ratio": 0.014, "elastic constant C₁₁": 52, "elastic constant C₁₂": 24.2, "elastic constant C₁₃": 9.8, "elastic constant C₃₃": -1.9, "elastic constant C₄₄": -2.6, "elastic constant C₆₆": 14.3}}, {"method": "OFR2, Hill's mean", "program": "VASP 6.6.1", "structure_from": "OFR2", "calculation": "small strains", "values": {"bulk modulus": 78.9}, "minus_measured": {"bulk modulus": 15.9}}, {"method": "OFR2, Reuss's bound, as under hydrostatic pressure", "program": "VASP 6.6.1", "structure_from": "OFR2", "calculation": "small strains", "values": {"bulk modulus": 61.6}, "minus_measured": {"bulk modulus": -1.4}}, {"method": "revTPSS", "program": "VASP 6.6.1", "structure_from": "revTPSS", "calculation": "small strains", "values": {"isotropic shear modulus": 41.7, "isotropic Young's modulus": 109, "isotropic Poisson's ratio": 0.307, "elastic constant C₁₁": 185, "elastic constant C₁₂": 62.7, "elastic constant C₁₃": 79.3, "elastic constant C₃₃": 90.3, "elastic constant C₄₄": 46.7, "elastic constant C₆₆": 61.2}, "minus_measured": {"isotropic shear modulus": 2.1, "isotropic Young's modulus": 9, "isotropic Poisson's ratio": 0.05, "elastic constant C₁₁": 21, "elastic constant C₁₂": 26.3, "elastic constant C₁₃": 26.3, "elastic constant C₃₃": 26.8, "elastic constant C₄₄": 7.9, "elastic constant C₆₆": -2.4}}, {"method": "revTPSS, Hill's mean", "program": "VASP 6.6.1", "structure_from": "revTPSS", "calculation": "small strains", "values": {"bulk modulus": 94.3}, "minus_measured": {"bulk modulus": 31.3}}, {"method": "revTPSS, Reuss's bound, as under hydrostatic pressure", "program": "VASP 6.6.1", "structure_from": "revTPSS", "calculation": "small strains", "values": {"bulk modulus": 88.1}, "minus_measured": {"bulk modulus": 25.1}}, {"method": "r²SCAN", "program": "VASP 6.6.1", "structure_from": "r²SCAN", "calculation": "small strains", "values": {"isotropic shear modulus": 42.7, "isotropic Young's modulus": 107, "isotropic Poisson's ratio": 0.257, "elastic constant C₁₁": 211, "elastic constant C₁₂": 54.8, "elastic constant C₁₃": 58.1, "elastic constant C₃₃": 56.3, "elastic constant C₄₄": 37.5, "elastic constant C₆₆": 78.1}, "minus_measured": {"isotropic shear modulus": 3.1, "isotropic Young's modulus": 7, "isotropic Poisson's ratio": 0.0, "elastic constant C₁₁": 47, "elastic constant C₁₂": 18.4, "elastic constant C₁₃": 5.1, "elastic constant C₃₃": -7.2, "elastic constant C₄₄": -1.3, "elastic constant C₆₆": 14.5}}, {"method": "r²SCAN+D3", "program": "our DFT code", "structure_from": "r²SCAN+D3", "calculation": "small strains", "values": {"isotropic shear modulus": 49.4, "isotropic Young's modulus": 125, "isotropic Poisson's ratio": 0.268, "elastic constant C₁₁": 213, "elastic constant C₁₂": 53.3, "elastic constant C₁₃": 73.4, "elastic constant C₃₃": 79.8, "elastic constant C₄₄": 52.4, "elastic constant C₆₆": 80.0}, "minus_measured": {"isotropic shear modulus": 9.8, "isotropic Young's modulus": 25, "isotropic Poisson's ratio": 0.011, "elastic constant C₁₁": 49, "elastic constant C₁₂": 16.9, "elastic constant C₁₃": 20.4, "elastic constant C₃₃": 16.3, "elastic constant C₄₄": 13.6, "elastic constant C₆₆": 16.4}, "vCPU_hours": 0.18, "longest_run": "Our DFT code, r²SCAN+D3 relaxation in a fixed cell for the elastic constants (2 atoms, 16,337 k-points, 2 steps): 20 s on 16 vCPUs (AMD EPYC)", "time_is_shared_with": ["r²SCAN+D3, Hill's mean", "r²SCAN+D3, Reuss's bound, as under hydrostatic pressure"]}, {"method": "r²SCAN+D3, Hill's mean", "program": "our DFT code", "structure_from": "r²SCAN+D3", "calculation": "small strains", "values": {"bulk modulus": 90.0}, "minus_measured": {"bulk modulus": 27.0}, "vCPU_hours": 0.18, "longest_run": "Our DFT code, r²SCAN+D3 relaxation in a fixed cell for the elastic constants (2 atoms, 16,337 k-points, 2 steps): 20 s on 16 vCPUs (AMD EPYC)", "time_is_shared_with": ["r²SCAN+D3, Reuss's bound, as under hydrostatic pressure", "r²SCAN+D3"]}, {"method": "r²SCAN+D3, Reuss's bound, as under hydrostatic pressure", "program": "our DFT code", "structure_from": "r²SCAN+D3", "calculation": "small strains", "values": {"bulk modulus": 79.2}, "minus_measured": {"bulk modulus": 16.2}, "vCPU_hours": 0.18, "longest_run": "Our DFT code, r²SCAN+D3 relaxation in a fixed cell for the elastic constants (2 atoms, 16,337 k-points, 2 steps): 20 s on 16 vCPUs (AMD EPYC)", "time_is_shared_with": ["r²SCAN+D3, Hill's mean", "r²SCAN+D3"]}, {"method": "r²SCAN+D4", "program": "our DFT code", "structure_from": "r²SCAN+D4", "calculation": "small strains", "values": {"isotropic shear modulus": 47.0, "isotropic Young's modulus": 119, "isotropic Poisson's ratio": 0.268, "elastic constant C₁₁": 207, "elastic constant C₁₂": 51.8, "elastic constant C₁₃": 70.8, "elastic constant C₃₃": 74.5, "elastic constant C₄₄": 50.0, "elastic constant C₆₆": 77.7}, "minus_measured": {"isotropic shear modulus": 7.4, "isotropic Young's modulus": 19, "isotropic Poisson's ratio": 0.011, "elastic constant C₁₁": 43, "elastic constant C₁₂": 15.4, "elastic constant C₁₃": 17.8, "elastic constant C₃₃": 11.0, "elastic constant C₄₄": 11.2, "elastic constant C₆₆": 14.1}, "vCPU_hours": 0.24, "longest_run": "Our DFT code, r²SCAN+D4 relaxation in a fixed cell for the elastic constants (2 atoms, 16,337 k-points, 2 steps): 21 s on 16 vCPUs (AMD EPYC)", "time_is_shared_with": ["r²SCAN+D4, Hill's mean", "r²SCAN+D4, Reuss's bound, as under hydrostatic pressure"]}, {"method": "r²SCAN+D4, Hill's mean", "program": "our DFT code", "structure_from": "r²SCAN+D4", "calculation": "small strains", "values": {"bulk modulus": 85.8}, "minus_measured": {"bulk modulus": 22.8}, "vCPU_hours": 0.24, "longest_run": "Our DFT code, r²SCAN+D4 relaxation in a fixed cell for the elastic constants (2 atoms, 16,337 k-points, 2 steps): 21 s on 16 vCPUs (AMD EPYC)", "time_is_shared_with": ["r²SCAN+D4, Reuss's bound, as under hydrostatic pressure", "r²SCAN+D4"]}, {"method": "r²SCAN+D4, Reuss's bound, as under hydrostatic pressure", "program": "our DFT code", "structure_from": "r²SCAN+D4", "calculation": "small strains", "values": {"bulk modulus": 74.3}, "minus_measured": {"bulk modulus": 11.3}, "vCPU_hours": 0.24, "longest_run": "Our DFT code, r²SCAN+D4 relaxation in a fixed cell for the elastic constants (2 atoms, 16,337 k-points, 2 steps): 21 s on 16 vCPUs (AMD EPYC)", "time_is_shared_with": ["r²SCAN+D4, Hill's mean", "r²SCAN+D4"]}, {"method": "r²SCAN+rVV10", "program": "our DFT code", "structure_from": "r²SCAN+rVV10", "calculation": "small strains", "values": {"isotropic shear modulus": 47.6, "isotropic Young's modulus": 121, "isotropic Poisson's ratio": 0.269, "elastic constant C₁₁": 209, "elastic constant C₁₂": 52.4, "elastic constant C₁₃": 71.8, "elastic constant C₃₃": 76.4, "elastic constant C₄₄": 50.5, "elastic constant C₆₆": 78.1}, "minus_measured": {"isotropic shear modulus": 8.0, "isotropic Young's modulus": 21, "isotropic Poisson's ratio": 0.012, "elastic constant C₁₁": 45, "elastic constant C₁₂": 16.0, "elastic constant C₁₃": 18.8, "elastic constant C₃₃": 12.9, "elastic constant C₄₄": 11.7, "elastic constant C₆₆": 14.5}, "vCPU_hours": 0.25, "longest_run": "Our DFT code, r²SCAN+rVV10 relaxation in a fixed cell for the elastic constants (2 atoms, 16,337 k-points, 2 steps): 22 s on 16 vCPUs (AMD EPYC)", "time_is_shared_with": ["r²SCAN+rVV10, Hill's mean", "r²SCAN+rVV10, Reuss's bound, as under hydrostatic pressure"]}, {"method": "r²SCAN+rVV10, Hill's mean", "program": "our DFT code", "structure_from": "r²SCAN+rVV10", "calculation": "small strains", "values": {"bulk modulus": 87.2}, "minus_measured": {"bulk modulus": 24.2}, "vCPU_hours": 0.25, "longest_run": "Our DFT code, r²SCAN+rVV10 relaxation in a fixed cell for the elastic constants (2 atoms, 16,337 k-points, 2 steps): 22 s on 16 vCPUs (AMD EPYC)", "time_is_shared_with": ["r²SCAN+rVV10, Reuss's bound, as under hydrostatic pressure", "r²SCAN+rVV10"]}, {"method": "r²SCAN+rVV10, Reuss's bound, as under hydrostatic pressure", "program": "our DFT code", "structure_from": "r²SCAN+rVV10", "calculation": "small strains", "values": {"bulk modulus": 76.1}, "minus_measured": {"bulk modulus": 13.1}, "vCPU_hours": 0.25, "longest_run": "Our DFT code, r²SCAN+rVV10 relaxation in a fixed cell for the elastic constants (2 atoms, 16,337 k-points, 2 steps): 22 s on 16 vCPUs (AMD EPYC)", "time_is_shared_with": ["r²SCAN+rVV10, Hill's mean", "r²SCAN+rVV10"]}, {"method": "r²SCAN, Hill's mean", "program": "our DFT code", "structure_from": "r²SCAN", "calculation": "small strains", "values": {"bulk modulus": 80.1}, "minus_measured": {"bulk modulus": 17.1}, "vCPU_hours": 0.25, "longest_run": "Our DFT code, r²SCAN relaxation in a fixed cell for the elastic constants (2 atoms, 16,337 k-points, 2 steps): 31 s on 16 vCPUs (AMD EPYC)", "time_is_shared_with": ["r²SCAN, Reuss's bound, as under hydrostatic pressure", "r²SCAN"]}, {"method": "r²SCAN, Hill's mean", "program": "VASP 6.6.1", "structure_from": "r²SCAN", "calculation": "small strains", "values": {"bulk modulus": 73.7}, "minus_measured": {"bulk modulus": 10.7}}, {"method": "r²SCAN, Reuss's bound, as under hydrostatic pressure", "program": "VASP 6.6.1", "structure_from": "r²SCAN", "calculation": "small strains", "values": {"bulk modulus": 56.3}, "minus_measured": {"bulk modulus": -6.7}}, {"method": "SCAN", "program": "VASP 6.6.1", "structure_from": "SCAN", "calculation": "small strains", "values": {"isotropic shear modulus": 46.7, "isotropic Young's modulus": 117, "isotropic Poisson's ratio": 0.253, "elastic constant C₁₁": 229, "elastic constant C₁₂": 60.4, "elastic constant C₁₃": 59.6, "elastic constant C₃₃": 60.6, "elastic constant C₄₄": 39.2, "elastic constant C₆₆": 84.3}, "minus_measured": {"isotropic shear modulus": 7.1, "isotropic Young's modulus": 17, "isotropic Poisson's ratio": -0.004, "elastic constant C₁₁": 65, "elastic constant C₁₂": 24.0, "elastic constant C₁₃": 6.6, "elastic constant C₃₃": -2.9, "elastic constant C₄₄": 0.4, "elastic constant C₆₆": 20.7}}, {"method": "SCAN, Hill's mean", "program": "VASP 6.6.1", "structure_from": "SCAN", "calculation": "small strains", "values": {"bulk modulus": 79.1}, "minus_measured": {"bulk modulus": 16.1}}, {"method": "SCAN, Reuss's bound, as under hydrostatic pressure", "program": "VASP 6.6.1", "structure_from": "SCAN", "calculation": "small strains", "values": {"bulk modulus": 60.6}, "minus_measured": {"bulk modulus": -2.4}}], "hybrid functionals": [{"method": "HSE06", "program": "our DFT code", "structure_from": "HSE06", "calculation": "small strains in HSE06", "notes": ["Our DFT code strained the relaxed crystal in HSE06. Its stresses are corrected for a coarse k-mesh by runs of r²SCAN."], "caution": "Some of these results are doubtful; see the notes after them.", "values": {"isotropic shear modulus": 46.6, "isotropic Young's modulus": 113, "isotropic Poisson's ratio": 0.217, "elastic constant C₁₁": 190, "elastic constant C₁₂": 37.0, "elastic constant C₁₃": 42.8, "elastic constant C₃₃": 61.4, "elastic constant C₄₄": 39.2, "elastic constant C₆₆": 76.3}, "minus_measured": {"isotropic shear modulus": 7.0, "isotropic Young's modulus": 13, "isotropic Poisson's ratio": -0.04, "elastic constant C₁₁": 26, "elastic constant C₁₂": 0.6, "elastic constant C₁₃": -10.2, "elastic constant C₃₃": -2.1, "elastic constant C₄₄": 0.4, "elastic constant C₆₆": 12.7}, "vCPU_hours": 5.0, "longest_run": "Our DFT code, HSE06 single point for the elastic constants (2 atoms, 2,601 k-points): 6.2 min on 16 vCPUs (Intel Xeon)", "time_is_shared_with": ["HSE06, Hill's mean", "HSE06, Reuss's bound, as under hydrostatic pressure"], "notes_on_the_results": {"notes": ["With 2,601 k-points on the coarse mesh in place of 1,800, the bulk and shear moduli are 62.4 and 39.6 GPa, and single strains' stiffnesses move by up to 41%."]}}, {"method": "HSE06+D3", "program": "our DFT code", "structure_from": "HSE06+D3", "calculation": "small strains in HSE06", "notes": ["Our DFT code strained the relaxed crystal in HSE06+D3. Its stresses are corrected for a coarse k-mesh by runs of r²SCAN+rVV10."], "caution": "Some of these results are doubtful; see the notes after them.", "values": {"isotropic shear modulus": 56.0, "isotropic Young's modulus": 137, "isotropic Poisson's ratio": 0.223, "elastic constant C₁₁": 228, "elastic constant C₁₂": 46.8, "elastic constant C₁₃": 52.7, "elastic constant C₃₃": 77.6, "elastic constant C₄₄": 46.9, "elastic constant C₆₆": 90.4}, "minus_measured": {"isotropic shear modulus": 16.4, "isotropic Young's modulus": 37, "isotropic Poisson's ratio": -0.034, "elastic constant C₁₁": 64, "elastic constant C₁₂": 10.4, "elastic constant C₁₃": -0.3, "elastic constant C₃₃": 14.1, "elastic constant C₄₄": 8.1, "elastic constant C₆₆": 26.8}, "vCPU_hours": 5.1, "longest_run": "Our DFT code, HSE06+D3 single point for the elastic constants (2 atoms, 2,601 k-points): 8.2 min on 16 vCPUs (Intel Xeon)", "time_is_shared_with": ["HSE06+D3, Hill's mean", "HSE06+D3, Reuss's bound, as under hydrostatic pressure"], "notes_on_the_results": {"notes": ["With 2,601 k-points on the coarse mesh in place of 1,800, the bulk and shear moduli are 78.7 and 50.2 GPa, and single strains' stiffnesses move by up to 32%."]}}, {"method": "HSE06+D3, Hill's mean", "program": "our DFT code", "structure_from": "HSE06+D3", "calculation": "small strains in HSE06", "notes": ["Our DFT code strained the relaxed crystal in HSE06+D3. Its stresses are corrected for a coarse k-mesh by runs of r²SCAN+rVV10."], "caution": "Some of these results are doubtful; see the notes after them.", "values": {"bulk modulus": 82.5}, "minus_measured": {"bulk modulus": 19.5}, "vCPU_hours": 5.1, "longest_run": "Our DFT code, HSE06+D3 single point for the elastic constants (2 atoms, 2,601 k-points): 8.2 min on 16 vCPUs (Intel Xeon)", "time_is_shared_with": ["HSE06+D3, Reuss's bound, as under hydrostatic pressure", "HSE06+D3"], "notes_on_the_results": {"notes": ["With 2,601 k-points on the coarse mesh in place of 1,800, the bulk and shear moduli are 78.7 and 50.2 GPa, and single strains' stiffnesses move by up to 32%."]}}, {"method": "HSE06+D3, Reuss's bound, as under hydrostatic pressure", "program": "our DFT code", "structure_from": "HSE06+D3", "calculation": "small strains in HSE06", "notes": ["Our DFT code strained the relaxed crystal in HSE06+D3. Its stresses are corrected for a coarse k-mesh by runs of r²SCAN+rVV10."], "caution": "Some of these results are doubtful; see the notes after them.", "values": {"bulk modulus": 71.9}, "minus_measured": {"bulk modulus": 8.9}, "vCPU_hours": 5.1, "longest_run": "Our DFT code, HSE06+D3 single point for the elastic constants (2 atoms, 2,601 k-points): 8.2 min on 16 vCPUs (Intel Xeon)", "time_is_shared_with": ["HSE06+D3, Hill's mean", "HSE06+D3"], "notes_on_the_results": {"notes": ["With 2,601 k-points on the coarse mesh in place of 1,800, the bulk and shear moduli are 78.7 and 50.2 GPa, and single strains' stiffnesses move by up to 32%."]}}, {"method": "HSE06, Hill's mean", "program": "our DFT code", "structure_from": "HSE06", "calculation": "small strains in HSE06", "notes": ["Our DFT code strained the relaxed crystal in HSE06. Its stresses are corrected for a coarse k-mesh by runs of r²SCAN."], "caution": "Some of these results are doubtful; see the notes after them.", "values": {"bulk modulus": 66.9}, "minus_measured": {"bulk modulus": 3.9}, "vCPU_hours": 5.0, "longest_run": "Our DFT code, HSE06 single point for the elastic constants (2 atoms, 2,601 k-points): 6.2 min on 16 vCPUs (Intel Xeon)", "time_is_shared_with": ["HSE06, Reuss's bound, as under hydrostatic pressure", "HSE06"], "notes_on_the_results": {"notes": ["With 2,601 k-points on the coarse mesh in place of 1,800, the bulk and shear moduli are 62.4 and 39.6 GPa, and single strains' stiffnesses move by up to 41%."]}}, {"method": "HSE06, Reuss's bound, as under hydrostatic pressure", "program": "our DFT code", "structure_from": "HSE06", "calculation": "small strains in HSE06", "notes": ["Our DFT code strained the relaxed crystal in HSE06. Its stresses are corrected for a coarse k-mesh by runs of r²SCAN."], "caution": "Some of these results are doubtful; see the notes after them.", "values": {"bulk modulus": 57.5}, "minus_measured": {"bulk modulus": -5.5}, "vCPU_hours": 5.0, "longest_run": "Our DFT code, HSE06 single point for the elastic constants (2 atoms, 2,601 k-points): 6.2 min on 16 vCPUs (Intel Xeon)", "time_is_shared_with": ["HSE06, Hill's mean", "HSE06"], "notes_on_the_results": {"notes": ["With 2,601 k-points on the coarse mesh in place of 1,800, the bulk and shear moduli are 62.4 and 39.6 GPa, and single strains' stiffnesses move by up to 41%."]}}, {"method": "HSEsol", "program": "our DFT code", "structure_from": "HSEsol", "calculation": "small strains in a hybrid", "notes": ["Our DFT code strained the relaxed crystal in HSEsol. Its stresses are corrected for a coarse k-mesh by runs of r²SCAN."], "caution": "Some of these results are doubtful; see the notes after them.", "values": {"isotropic shear modulus": 50.9, "isotropic Young's modulus": 125, "isotropic Poisson's ratio": 0.229, "elastic constant C₁₁": 213, "elastic constant C₁₂": 45.6, "elastic constant C₁₃": 50.4, "elastic constant C₃₃": 70.1, "elastic constant C₄₄": 42.2, "elastic constant C₆₆": 83.6}, "minus_measured": {"isotropic shear modulus": 11.3, "isotropic Young's modulus": 25, "isotropic Poisson's ratio": -0.028, "elastic constant C₁₁": 49, "elastic constant C₁₂": 9.2, "elastic constant C₁₃": -2.6, "elastic constant C₃₃": 6.6, "elastic constant C₄₄": 3.4, "elastic constant C₆₆": 20.0}, "vCPU_hours": 5.3, "longest_run": "Our DFT code, HSEsol single point for the elastic constants (2 atoms, 2,601 k-points): 6.7 min on 16 vCPUs (Intel Xeon)", "time_is_shared_with": ["HSEsol, Hill's mean", "HSEsol, Reuss's bound, as under hydrostatic pressure"], "notes_on_the_results": {"notes": ["With 2,601 k-points on the coarse mesh in place of 1,800, the bulk and shear moduli are 71.3 and 43.0 GPa, and single strains' stiffnesses move by up to 43%."]}}, {"method": "HSEsol, Hill's mean", "program": "our DFT code", "structure_from": "HSEsol", "calculation": "small strains in a hybrid", "notes": ["Our DFT code strained the relaxed crystal in HSEsol. Its stresses are corrected for a coarse k-mesh by runs of r²SCAN."], "caution": "Some of these results are doubtful; see the notes after them.", "values": {"bulk modulus": 76.8}, "minus_measured": {"bulk modulus": 13.8}, "vCPU_hours": 5.3, "longest_run": "Our DFT code, HSEsol single point for the elastic constants (2 atoms, 2,601 k-points): 6.7 min on 16 vCPUs (Intel Xeon)", "time_is_shared_with": ["HSEsol, Reuss's bound, as under hydrostatic pressure", "HSEsol"], "notes_on_the_results": {"notes": ["With 2,601 k-points on the coarse mesh in place of 1,800, the bulk and shear moduli are 71.3 and 43.0 GPa, and single strains' stiffnesses move by up to 43%."]}}, {"method": "HSEsol, Reuss's bound, as under hydrostatic pressure", "program": "our DFT code", "structure_from": "HSEsol", "calculation": "small strains in a hybrid", "notes": ["Our DFT code strained the relaxed crystal in HSEsol. Its stresses are corrected for a coarse k-mesh by runs of r²SCAN."], "caution": "Some of these results are doubtful; see the notes after them.", "values": {"bulk modulus": 66.2}, "minus_measured": {"bulk modulus": 3.2}, "vCPU_hours": 5.3, "longest_run": "Our DFT code, HSEsol single point for the elastic constants (2 atoms, 2,601 k-points): 6.7 min on 16 vCPUs (Intel Xeon)", "time_is_shared_with": ["HSEsol, Hill's mean", "HSEsol"], "notes_on_the_results": {"notes": ["With 2,601 k-points on the coarse mesh in place of 1,800, the bulk and shear moduli are 71.3 and 43.0 GPa, and single strains' stiffnesses move by up to 43%."]}}]}, "without_a_value": [{"methods": ["small strains in a hybrid, on PBE0 in our DFT code"], "why": "It ran, and gave no value of this that we count. Its report says: There are no reliable elastic constants in PBE0. The stiffness against some strain depends too strongly on the k-mesh."}, {"methods": ["small strains in a hybrid, on B3LYP in our DFT code"], "why": "It ran, and gave no value of this that we count. Its report says: There are no reliable elastic constants in B3LYP. The stiffness against some strain depends too strongly on the k-mesh."}, {"methods": ["small strains in a hybrid, on r²SCANh in our DFT code"], "why": "It ran, and gave no value of this that we count. Its report says: There are no reliable elastic constants in r²SCANh. The stiffness against some strain depends too strongly on the k-mesh."}, {"methods": ["small strains in a hybrid, on r²SCAN0 in our DFT code"], "why": "It ran, and gave no value of this that we count. Its report says: There are no reliable elastic constants in r²SCAN0. The stiffness against some strain depends too strongly on the k-mesh."}, {"methods": ["AFQMC on the volume, on r²SCAN in our DFT code"], "why": "Our set-up doesn't run it: As it's set up here, AFQMC walks closed shells at one k-point, so it takes only an insulator without moments, and this crystal isn't one."}, {"methods": ["quasi-harmonic phonons (functional: r2SCAN), on r²SCAN in our DFT code", "quasi-harmonic phonons in a learned potential (potential: PET-OMAD), on r²SCAN in our DFT code"], "why": "It ran, and gave no value of this that we count."}, {"methods": ["quasi-harmonic phonons (functional: PBEsol), on r²SCAN in our DFT code"], "why": "It ran, and gave no value of this that we count. Its report says: The bulk modulus, 85.1 GPa in the static crystal, changes far more steeply with that than a crystal's usually does. So the 10.4 GPa that it comes to when warm isn't counted as a result, and the coefficients, which are divided by it, are less sure."}, {"methods": ["quasi-harmonic phonons in a learned potential (potential: PET-MAD), on r²SCAN in our DFT code"], "why": "It ran, and gave no value of this that we count. Its report says: Thermal expansion, quasi-harmonic to first order, in the learned potential PET-MAD, which learned r²SCAN: not settled, since on a structure that the potential relaxed and DFT didn't, the crystal's phonons, averaged over its pulls and pushes, have an imaginary mode of 37i cm⁻¹ at q = (0.42, 0.17, 0.04). It may be unstable, or turn so under a slight strain, but a potential can also invent such a mode."}, {"methods": ["quasi-harmonic phonons in a learned potential (potential: PET-OMat), on r²SCAN in our DFT code"], "why": "It ran, and gave no value of this that we count. Its report says: The bulk modulus, 59.9 GPa in the static crystal, rises with that, where a crystal's usually falls. So the 182.3 GPa that it comes to when warm isn't counted as a result, and the coefficients, which are divided by it, are less sure."}, {"methods": ["the RPA on the bulk modulus, on r²SCAN in our DFT code"], "why": "It ran, and gave no value of this that we count. Its report says: This result is too unsure to count as a result, since its error is over 15% of the modulus."}], "notes_on_the_results": {"notes_on_several_methods": [{"methods": ["BLYP", "BLYP, Hill's mean", "BLYP, Reuss's bound, as under hydrostatic pressure", "vdW-DF2", "vdW-DF2, Hill's mean", "vdW-DF2, Reuss's bound, as under hydrostatic pressure"], "note": "Its relaxation moved far from the starting structure, so its bonding may differ from the real crystal's."}, {"methods": ["HSE06", "HSE06+D3", "HSE06+D3, Hill's mean", "HSE06+D3, Reuss's bound, as under hydrostatic pressure", "HSE06, Hill's mean", "HSE06, Reuss's bound, as under hydrostatic pressure", "HSEsol", "HSEsol, Hill's mean", "HSEsol, Reuss's bound, as under hydrostatic pressure"], "note": "r²SCAN has next to no gap there, so that correction is rough."}]}}